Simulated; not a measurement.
{"formula": "CdIn2S4", "space_group": "Fd-3m", "property": "cell", "units": {"volume": "Å³ per atom", "a": "Å"}, "notes": ["The measured volume is a single paper's, mostly at room temperature, and other papers' can differ from it by 1 or 2%.", "A calculated cell leaves out zero-point and thermal expansion, unless its method names them.", "The starting structure is a measured one from the Crystallography Open Database, with 14 atoms in the primitive cell.", "It is calculated as a normal spinel, with all the Cd on the tetrahedral sites. Real samples can be partly inverted.", "A method without structure_from relaxed the crystal itself. Its time sums all of its runs on this crystal, with any search of magnetic orders. A method with structure_from starts from that ground state, whose runs its time leaves out, and so does one with relaxed_again_from, which then relaxes the crystal by its own method. Runs on elements and free atoms, which many crystals share, are mostly left out too. Machines differ, so like runs' times can differ severalfold. K-points are counted before symmetry."], "measured": [{"quantity": "volume", "value": 22.48, "conditions": "at an unlisted temperature", "source": "Hahn and Klingler, Zeitschrift für anorganische und allgemeine Chemie, 1950; COD 9012323"}, {"quantity": "a", "value": 10.797, "conditions": "at an unlisted temperature", "source": "Hahn and Klingler, Zeitschrift für anorganische und allgemeine Chemie, 1950; COD 9012323"}], "calculated": {"the local density approximation": [{"method": "LDA", "program": "our DFT code", "values": {"volume": 22.16, "a": 10.746}, "minus_measured": {"volume": -0.32, "a": -0.051}, "volume_above_measured_percent": -1.4, "vCPU_hours": 0.032, "longest_run": "Our DFT code, LDA single point with band energies (14 atoms, 3×3×3 k-mesh, bands at 21 k-points): 8 s on 4 vCPUs (Intel Xeon)"}], "GGAs": [{"method": "AM05", "program": "VASP 6.6.1", "values": {"volume": 22.93, "a": 10.869}, "minus_measured": {"volume": 0.45, "a": 0.072}, "volume_above_measured_percent": 2.0}, {"method": "BLYP", "program": "our DFT code", "values": {"volume": 25.29, "a": 11.23}, "minus_measured": {"volume": 2.81, "a": 0.433}, "volume_above_measured_percent": 12.5, "vCPU_hours": 0.058, "longest_run": "Our DFT code, BLYP single point with band energies (14 atoms, 4×4×4 k-mesh, bands at 33 k-points): 14 s on 4 vCPUs (AMD EPYC)"}, {"method": "PBE", "program": "VASP 6.6.1", "values": {"volume": 23.86, "a": 11.015}, "minus_measured": {"volume": 1.38, "a": 0.218}, "volume_above_measured_percent": 6.2}, {"method": "PBE", "program": "our DFT code", "values": {"volume": 23.87, "a": 11.015}, "minus_measured": {"volume": 1.39, "a": 0.218}, "volume_above_measured_percent": 6.2, "vCPU_hours": 0.026, "longest_run": "Our DFT code, PBE relaxation (14 atoms, 3×3×3 k-mesh, 5 steps): 8 s on 4 vCPUs (AMD EPYC)"}, {"method": "PBEsol", "program": "our DFT code", "values": {"volume": 22.81, "a": 10.85}, "minus_measured": {"volume": 0.33, "a": 0.053}, "volume_above_measured_percent": 1.5, "vCPU_hours": 0.032, "longest_run": "Our DFT code, PBEsol relaxation (14 atoms, 3×3×3 k-mesh, 5 steps): 8 s on 4 vCPUs (AMD EPYC)"}, {"method": "PBEsol", "program": "VASP 6.6.1", "values": {"volume": 22.78, "a": 10.846}, "minus_measured": {"volume": 0.3, "a": 0.049}, "volume_above_measured_percent": 1.4}, {"method": "revPBE", "program": "our DFT code", "values": {"volume": 24.45, "a": 11.105}, "minus_measured": {"volume": 1.97, "a": 0.308}, "volume_above_measured_percent": 8.8, "vCPU_hours": 0.03, "longest_run": "Our DFT code, revPBE relaxation (14 atoms, 3×3×3 k-mesh, 5 steps): 8 s on 4 vCPUs (AMD EPYC)"}, {"method": "RPBE", "program": "our DFT code", "values": {"volume": 24.68, "a": 11.139}, "minus_measured": {"volume": 2.2, "a": 0.342}, "volume_above_measured_percent": 9.8, "vCPU_hours": 0.039, "longest_run": "Our DFT code, RPBE single point with band energies (14 atoms, 3×3×3 k-mesh, bands at 9 k-points): 10 s on 4 vCPUs (Intel Xeon)"}], "GGAs with dispersion forces": [{"method": "BEEF-vdW", "program": "VASP 6.6.1", "values": {"volume": 24.2, "a": 11.067}, "minus_measured": {"volume": 1.72, "a": 0.27}, "volume_above_measured_percent": 7.7}, {"method": "optB86b-vdW", "program": "VASP 6.6.1", "values": {"volume": 23.29, "a": 10.926}, "minus_measured": {"volume": 0.81, "a": 0.129}, "volume_above_measured_percent": 3.6}, {"method": "optB88-vdW", "program": "VASP 6.6.1", "values": {"volume": 23.7, "a": 10.99}, "minus_measured": {"volume": 1.22, "a": 0.193}, "volume_above_measured_percent": 5.5}, {"method": "PBE+D3", "program": "our DFT code", "values": {"volume": 23.06, "a": 10.89}, "minus_measured": {"volume": 0.58, "a": 0.093}, "volume_above_measured_percent": 2.6, "vCPU_hours": 0.034, "longest_run": "Our DFT code, PBE+D3 relaxation (14 atoms, 3×3×3 k-mesh, 4 steps): 9 s on 4 vCPUs (Intel Xeon)"}, {"method": "rev-vdW-DF2", "program": "VASP 6.6.1", "values": {"volume": 23.37, "a": 10.938}, "minus_measured": {"volume": 0.89, "a": 0.141}, "volume_above_measured_percent": 4.0}, {"method": "revPBE+D3", "program": "our DFT code", "values": {"volume": 22.82, "a": 10.851}, "minus_measured": {"volume": 0.34, "a": 0.054}, "volume_above_measured_percent": 1.5, "vCPU_hours": 0.037, "longest_run": "Our DFT code, revPBE+D3 relaxation (14 atoms, 3×3×3 k-mesh, 4 steps): 11 s on 4 vCPUs (Intel Xeon)"}, {"method": "rVV10", "program": "VASP 6.6.1", "values": {"volume": 24.12, "a": 11.054}, "minus_measured": {"volume": 1.64, "a": 0.257}, "volume_above_measured_percent": 7.3}, {"method": "vdW-DF-cx", "program": "VASP 6.6.1", "values": {"volume": 22.98, "a": 10.877}, "minus_measured": {"volume": 0.5, "a": 0.08}, "volume_above_measured_percent": 2.2}, {"method": "vdW-DF2", "program": "VASP 6.6.1", "values": {"volume": 25.71, "a": 11.292}, "minus_measured": {"volume": 3.23, "a": 0.495}, "volume_above_measured_percent": 14.4}, {"method": "vdW-DF3-opt2", "program": "VASP 6.6.1", "values": {"volume": 23.27, "a": 10.922}, "minus_measured": {"volume": 0.79, "a": 0.125}, "volume_above_measured_percent": 3.5}], "meta-GGAs": [{"method": "LAK", "program": "VASP 6.6.1", "values": {"volume": 24.03, "a": 11.04}, "minus_measured": {"volume": 1.55, "a": 0.243}, "volume_above_measured_percent": 6.9}, {"method": "MS2", "program": "VASP 6.6.1", "values": {"volume": 23.11, "a": 10.897}, "minus_measured": {"volume": 0.63, "a": 0.1}, "volume_above_measured_percent": 2.8}, {"method": "revTPSS", "program": "VASP 6.6.1", "values": {"volume": 23.34, "a": 10.934}, "minus_measured": {"volume": 0.86, "a": 0.137}, "volume_above_measured_percent": 3.9}, {"method": "r²SCAN", "program": "our DFT code", "values": {"volume": 23.24, "a": 10.918}, "minus_measured": {"volume": 0.76, "a": 0.121}, "volume_above_measured_percent": 3.4, "vCPU_hours": 0.044, "longest_run": "Our DFT code, r²SCAN single point (14 atoms, 3×3×3 k-mesh, spin-polarised): 15 s on 4 vCPUs (Intel Xeon)"}, {"method": "r²SCAN", "program": "VASP 6.6.1", "values": {"volume": 23.2, "a": 10.912}, "minus_measured": {"volume": 0.72, "a": 0.115}, "volume_above_measured_percent": 3.2}, {"method": "r²SCAN", "program": "ABINIT 10.8.3", "values": {"volume": 23.25, "a": 10.92}, "minus_measured": {"volume": 0.77, "a": 0.123}, "volume_above_measured_percent": 3.5}, {"method": "r²SCAN+D3", "program": "our DFT code", "values": {"volume": 22.92, "a": 10.867}, "minus_measured": {"volume": 0.44, "a": 0.07}, "volume_above_measured_percent": 2.0, "vCPU_hours": 0.062, "longest_run": "Our DFT code, r²SCAN+D3 relaxation (14 atoms, 3×3×3 k-mesh, 5 steps): 12 s on 4 vCPUs (AMD EPYC)"}, {"method": "r²SCAN+D4", "program": "our DFT code", "values": {"volume": 22.99, "a": 10.878}, "minus_measured": {"volume": 0.51, "a": 0.081}, "volume_above_measured_percent": 2.3, "vCPU_hours": 0.067, "longest_run": "Our DFT code, r²SCAN+D4 single point with band energies (14 atoms, 3×3×3 k-mesh, bands at 9 k-points): 14 s on 4 vCPUs (Intel Xeon)"}, {"method": "r²SCAN+rVV10", "program": "our DFT code", "values": {"volume": 22.95, "a": 10.872}, "minus_measured": {"volume": 0.47, "a": 0.075}, "volume_above_measured_percent": 2.1, "vCPU_hours": 0.088, "longest_run": "Our DFT code, r²SCAN+rVV10 relaxation (14 atoms, 3×3×3 k-mesh, 4 steps): 20 s on 4 vCPUs (AMD EPYC)"}, {"method": "SCAN", "program": "VASP 6.6.1", "values": {"volume": 23.06, "a": 10.89}, "minus_measured": {"volume": 0.58, "a": 0.093}, "volume_above_measured_percent": 2.6}], "hybrid functionals": [{"method": "B3LYP", "program": "our DFT code", "values": {"volume": 24.23, "a": 11.07}, "minus_measured": {"volume": 1.75, "a": 0.273}, "volume_above_measured_percent": 7.8, "vCPU_hours": 0.45, "longest_run": "Our DFT code, B3LYP relaxation (14 atoms, 16 k-points, 5 steps): 64 s on 16 vCPUs (AMD EPYC)"}, {"method": "HSE06", "program": "our DFT code", "values": {"volume": 23.16, "a": 10.906}, "minus_measured": {"volume": 0.68, "a": 0.109}, "volume_above_measured_percent": 3.1, "vCPU_hours": 0.39, "longest_run": "Our DFT code, HSE06 relaxation (14 atoms, 16 k-points, 4 steps): 47 s on 16 vCPUs (AMD EPYC)"}, {"method": "HSE06", "program": "VASP 6.6.1", "values": {"volume": 23.12, "a": 10.899}, "minus_measured": {"volume": 0.64, "a": 0.102}, "volume_above_measured_percent": 2.9}, {"method": "HSE06+D3", "program": "our DFT code", "values": {"volume": 22.34, "a": 10.775}, "minus_measured": {"volume": -0.14, "a": -0.022}, "volume_above_measured_percent": -0.6, "vCPU_hours": 0.54, "longest_run": "Our DFT code, HSE06+D3 relaxation (14 atoms, 16 k-points, 5 steps): 78 s on 16 vCPUs (AMD EPYC)"}, {"method": "HSEsol", "program": "our DFT code", "values": {"volume": 22.51, "a": 10.802}, "minus_measured": {"volume": 0.03, "a": 0.005}, "volume_above_measured_percent": 0.1, "vCPU_hours": 0.44, "longest_run": "Our DFT code, HSEsol relaxation (14 atoms, 16 k-points, 5 steps): 57 s on 16 vCPUs (AMD EPYC)"}, {"method": "PBE0", "program": "our DFT code", "values": {"volume": 23.12, "a": 10.899}, "minus_measured": {"volume": 0.64, "a": 0.102}, "volume_above_measured_percent": 2.8, "vCPU_hours": 0.46, "longest_run": "Our DFT code, PBE0 relaxation (14 atoms, 16 k-points, 4 steps): 62 s on 16 vCPUs (AMD EPYC)"}, {"method": "r²SCAN0", "program": "our DFT code", "values": {"volume": 22.86, "a": 10.858}, "minus_measured": {"volume": 0.38, "a": 0.061}, "volume_above_measured_percent": 1.7, "vCPU_hours": 0.36, "longest_run": "Our DFT code, r²SCAN0 relaxation (14 atoms, 16 k-points, 5 steps): 52 s on 16 vCPUs (AMD EPYC)"}, {"method": "r²SCANh", "program": "our DFT code", "values": {"volume": 23.05, "a": 10.889}, "minus_measured": {"volume": 0.57, "a": 0.092}, "volume_above_measured_percent": 2.6, "vCPU_hours": 0.76, "longest_run": "Our DFT code, r²SCANh relaxation (14 atoms, 16 k-points, 4 steps): 2.1 min on 16 vCPUs (AMD EPYC)"}]}, "without_a_value": [{"methods": ["r²SCAN-L in VASP"], "why": "Our set-up doesn't run it."}, {"methods": ["OFR2 in VASP"], "why": "Our set-up doesn't run it."}]}